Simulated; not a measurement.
{"formula": "BaFeF4", "space_group": "Cmc2_1", "property": "magnetic order and moments", "units": {}, "notes": ["A real order can be non-collinear, or repeat over a longer distance than any of the few arrangements that are calculated.", "A calculated order is given here only by its sort, so an antiferromagnetic one may have another pattern than the measured one.", "The measured volume is a single paper's, mostly at room temperature, and other papers' can differ from it by 1 or 2%.", "The starting structure is a measured one from the Crystallography Open Database, with 12 atoms in the primitive cell.", "The ground states with a U are in r²SCAN+U (U = 2.5 eV on Fe) and PBE+U (U = 3.5 eV on Fe).", "Each ground state has the lowest of a few collinear magnetic orders, which needn't be the real crystal's.", "A method without structure_from relaxed the crystal itself. Its time sums all of its runs on this crystal, with any search of magnetic orders. A method with structure_from starts from that ground state, whose runs its time leaves out, and so does one with relaxed_again_from, which then relaxes the crystal by its own method. Runs on elements and free atoms, which many crystals share, are mostly left out too. Machines differ, so like runs' times can differ severalfold. K-points are counted before symmetry."], "measured": [{"quantity": "magnetic order", "value": "antiferromagnetic", "conditions": "at low temperature", "source": "quoted by Cox et al., Journal of Applied Physics, 1970"}], "calculated": {"the local density approximation": [{"method": "LDA, among collinear orders", "program": "dft", "notes": ["The ground state's runs didn't search the filling of the open d or f shell, so a state of lower energy, perhaps with a gap, may have been missed."], "caution": "Some of these results are doubtful; see the notes after them.", "values": {"magnetic order": "antiferromagnetic"}, "volume_above_measured_percent": -8.4, "vCPU_hours": 2.5, "longest_run": "LDA single point (48 atoms, 144 k-points, spin-polarised): 2.8 min on 16 vCPUs (AMD EPYC)", "notes_on_the_results": {"notes": ["The order that is lowest in the list has no final run to set against this one, so the pattern of the opposed spins is in doubt."]}}], "GGAs": [{"method": "BLYP, among collinear orders", "program": "dft", "values": {"magnetic order": "antiferromagnetic"}, "volume_above_measured_percent": 7.2, "vCPU_hours": 1.4, "longest_run": "BLYP single point with band energies (24 atoms, 120 k-points, bands at 114 k-points, spin-polarised): 77 s on 16 vCPUs (AMD EPYC)"}, {"method": "PBE, among collinear orders", "program": "dft", "values": {"magnetic order": "antiferromagnetic"}, "volume_above_measured_percent": 3.2, "vCPU_hours": 1.2, "longest_run": "PBE single point with band energies (24 atoms, 120 k-points, bands at 45 k-points, spin-polarised): 59 s on 16 vCPUs (AMD EPYC)"}, {"method": "PBEsol, among collinear orders", "program": "dft", "values": {"magnetic order": "antiferromagnetic"}, "volume_above_measured_percent": -3.4, "vCPU_hours": 1.5, "longest_run": "PBEsol single point (24 atoms, 72 k-points, spin-polarised, light settings): 59 s on 4 vCPUs (AMD EPYC)"}, {"method": "revPBE, among collinear orders", "program": "dft", "values": {"magnetic order": "antiferromagnetic"}, "volume_above_measured_percent": 8.7, "vCPU_hours": 1.2, "longest_run": "revPBE single point with band energies (24 atoms, 120 k-points, bands at 113 k-points, spin-polarised): 73 s on 16 vCPUs (AMD EPYC)"}, {"method": "RPBE, among collinear orders", "program": "dft", "values": {"magnetic order": "antiferromagnetic"}, "volume_above_measured_percent": 10.3, "vCPU_hours": 1.6, "longest_run": "RPBE single point with band energies (24 atoms, 100 k-points, bands at 19 k-points, spin-polarised): 97 s on 16 vCPUs (AMD EPYC)"}], "GGAs with dispersion forces": [{"method": "PBE+D3, among collinear orders", "program": "dft", "values": {"magnetic order": "antiferromagnetic"}, "volume_above_measured_percent": 0.6, "vCPU_hours": 1.2, "longest_run": "PBE+D3 single point with band energies (24 atoms, 120 k-points, bands at 114 k-points, spin-polarised): 77 s on 16 vCPUs (AMD EPYC)"}, {"method": "revPBE+D3, among collinear orders", "program": "dft", "values": {"magnetic order": "antiferromagnetic"}, "volume_above_measured_percent": 3.5, "vCPU_hours": 1.2, "longest_run": "revPBE+D3 single point with band energies (24 atoms, 120 k-points, bands at 114 k-points, spin-polarised): 61 s on 16 vCPUs (AMD EPYC)"}], "meta-GGAs": [{"method": "r²SCAN+D3, among collinear orders", "program": "dft", "values": {"magnetic order": "antiferromagnetic"}, "volume_above_measured_percent": -2.5, "vCPU_hours": 1.1, "longest_run": "r²SCAN+D3 single point with band energies (24 atoms, 120 k-points, bands at 86 k-points, spin-polarised): 72 s on 16 vCPUs (AMD EPYC)"}, {"method": "r²SCAN+D4, among collinear orders", "program": "dft", "values": {"magnetic order": "antiferromagnetic"}, "volume_above_measured_percent": -2.2, "vCPU_hours": 0.98, "longest_run": "r²SCAN+D4 single point with band energies (24 atoms, 120 k-points, bands at 86 k-points, spin-polarised): 94 s on 16 vCPUs (AMD EPYC)"}, {"method": "r²SCAN+rVV10, among collinear orders", "program": "dft", "values": {"magnetic order": "antiferromagnetic"}, "volume_above_measured_percent": -3.5, "vCPU_hours": 1.0, "longest_run": "r²SCAN+rVV10 single point with band energies (24 atoms, 120 k-points, bands at 86 k-points, spin-polarised): 59 s on 16 vCPUs (AMD EPYC)"}, {"method": "r²SCAN, among collinear orders", "program": "dft", "values": {"magnetic order": "antiferromagnetic"}, "volume_above_measured_percent": -1.4, "vCPU_hours": 1.5, "longest_run": "r²SCAN single point with band energies (24 atoms, 120 k-points, bands at 86 k-points, spin-polarised): 1.7 min on 16 vCPUs (AMD EPYC)"}], "functionals with a Hubbard U": [{"method": "PBE+U, among collinear orders", "program": "dft", "values": {"magnetic order": "antiferromagnetic"}, "volume_above_measured_percent": 4.9, "vCPU_hours": 1.1, "longest_run": "PBE+U search for the lowest filling of the orbitals (12 atoms, 36 k-points, spin-polarised, light settings): 87 s on 4 vCPUs (AMD EPYC)"}, {"method": "r²SCAN+U, among collinear orders", "program": "dft", "values": {"magnetic order": "antiferromagnetic"}, "volume_above_measured_percent": -0.5, "vCPU_hours": 1.6, "longest_run": "r²SCAN+U single point with band energies (24 atoms, 120 k-points, bands at 84 k-points, spin-polarised): 2.0 min on 16 vCPUs (AMD EPYC)"}], "hybrid functionals": [{"method": "B3LYP, among a few collinear orders from r²SCAN's search", "program": "dft", "values": {"magnetic order": "antiferromagnetic"}, "volume_above_measured_percent": 4.3, "vCPU_hours": 8.4, "longest_run": "B3LYP single point (24 atoms, 24 k-points, spin-polarised): 9.3 min on 16 vCPUs (Intel Xeon)"}, {"method": "HSE06+D3, among a few collinear orders from r²SCAN's search", "program": "dft", "values": {"magnetic order": "antiferromagnetic"}, "volume_above_measured_percent": -1.7, "vCPU_hours": 6.2, "longest_run": "HSE06+D3 single point (24 atoms, 24 k-points, spin-polarised): 5.1 min on 16 vCPUs (AMD EPYC)"}, {"method": "HSE06, among a few collinear orders from r²SCAN's search", "program": "dft", "values": {"magnetic order": "antiferromagnetic"}, "volume_above_measured_percent": 1.5, "vCPU_hours": 8.8, "longest_run": "HSE06 single point (24 atoms, 24 k-points, spin-polarised): 13 min on 16 vCPUs (AMD EPYC)"}, {"method": "HSEsol, among a few collinear orders from r²SCAN's search", "program": "dft", "values": {"magnetic order": "antiferromagnetic"}, "volume_above_measured_percent": -3.2, "vCPU_hours": 25, "longest_run": "HSEsol relaxation (24 atoms, 24 k-points, spin-polarised, 7 steps): 35 min on 16 vCPUs (AMD EPYC)"}, {"method": "PBE0, among a few collinear orders from r²SCAN's search", "program": "dft", "values": {"magnetic order": "antiferromagnetic"}, "volume_above_measured_percent": 1.3, "vCPU_hours": 7.9, "longest_run": "PBE0 single point (24 atoms, 24 k-points, spin-polarised): 9.9 min on 16 vCPUs (AMD EPYC)"}, {"method": "r²SCAN0, among a few collinear orders from r²SCAN's search", "program": "dft", "values": {"magnetic order": "antiferromagnetic"}, "volume_above_measured_percent": -1.8, "vCPU_hours": 7.0, "longest_run": "r²SCAN0 single point (24 atoms, 24 k-points, spin-polarised): 5.1 min on 16 vCPUs (AMD EPYC)"}, {"method": "r²SCANh, among a few collinear orders from r²SCAN's search", "program": "dft", "values": {"magnetic order": "antiferromagnetic"}, "volume_above_measured_percent": -1.6, "vCPU_hours": 5.2, "longest_run": "r²SCANh single point (24 atoms, 24 k-points, spin-polarised): 5.0 min on 16 vCPUs (AMD EPYC)"}]}}